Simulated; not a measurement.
{"formula": "ScOs2", "space_group": "P6_3/mmc", "property": "Sommerfeld coefficient", "units": {"Sommerfeld coefficient": "mJ/(mol K²)"}, "notes": ["A measured coefficient includes the enhancement of the electrons' mass by phonons and by spin fluctuations.", "A value from a ground state's bands leaves out spin–orbit coupling.", "The starting structure is a calculated one from the Materials Project, with 12 atoms in the primitive cell.", "Each ground state has the lowest of a few collinear magnetic orders, which needn't be the real crystal's.", "A method without structure_from relaxed the crystal itself. Its time sums all of its runs on this crystal, with any search of magnetic orders. A method with structure_from starts from that ground state, whose runs its time leaves out, and so does one with relaxed_again_from, which then relaxes the crystal by its own method. Runs on elements and free atoms, which many crystals share, are mostly left out too. Machines differ, so like runs' times can differ severalfold. K-points are counted before symmetry."], "measured": [{"quantity": "Sommerfeld coefficient", "value": 12.7, "conditions": "from the heat capacity, on a polycrystal", "source": "Górnicka et al., Scientific Reports, 2023"}], "calculated": {"the local density approximation": [{"method": "LDA's bands alone, averaged over about 0.1 eV", "program": "our DFT code", "values": {"Sommerfeld coefficient": 6.32}, "minus_measured": {"Sommerfeld coefficient": -6.38}, "magnetic_order": "none", "vCPU_hours": 0.18, "longest_run": "Our DFT code, LDA single point (12 atoms, 245 k-points, spin-polarised, light settings): 18 s on 4 vCPUs (AMD EPYC)"}], "GGAs": [{"method": "AM05's bands alone, averaged over about 0.1 eV", "program": "VASP 6.6.1", "values": {"Sommerfeld coefficient": 6.62}, "minus_measured": {"Sommerfeld coefficient": -6.08}, "magnetic_order": "none"}, {"method": "BLYP's bands alone, averaged over about 0.1 eV", "program": "our DFT code", "values": {"Sommerfeld coefficient": 7.1}, "minus_measured": {"Sommerfeld coefficient": -5.6}, "magnetic_order": "none", "vCPU_hours": 0.4, "longest_run": "Our DFT code, BLYP single point (12 atoms, 196 k-points, spin-polarised, light settings): 32 s on 4 vCPUs (AMD EPYC)"}, {"method": "PBE's bands alone, averaged over about 0.1 eV", "program": "VASP 6.6.1", "values": {"Sommerfeld coefficient": 6.89}, "minus_measured": {"Sommerfeld coefficient": -5.81}, "magnetic_order": "none"}, {"method": "PBE's bands alone, averaged over about 0.1 eV", "program": "our DFT code", "values": {"Sommerfeld coefficient": 6.78}, "minus_measured": {"Sommerfeld coefficient": -5.92}, "magnetic_order": "none", "vCPU_hours": 0.39, "longest_run": "Our DFT code, PBE single point (12 atoms, 196 k-points, spin-polarised, light settings): 26 s on 4 vCPUs (AMD EPYC)"}, {"method": "PBEsol's bands alone, averaged over about 0.1 eV", "program": "our DFT code", "values": {"Sommerfeld coefficient": 6.51}, "minus_measured": {"Sommerfeld coefficient": -6.19}, "magnetic_order": "none", "vCPU_hours": 0.57, "longest_run": "Our DFT code, PBEsol single point (12 atoms, 245 k-points, spin-polarised, light settings): 36 s on 16 vCPUs (Intel Xeon)"}, {"method": "PBEsol's bands alone, averaged over about 0.1 eV", "program": "VASP 6.6.1", "values": {"Sommerfeld coefficient": 6.65}, "minus_measured": {"Sommerfeld coefficient": -6.05}, "magnetic_order": "none"}, {"method": "revPBE's bands alone, averaged over about 0.1 eV", "program": "our DFT code", "values": {"Sommerfeld coefficient": 6.86}, "minus_measured": {"Sommerfeld coefficient": -5.84}, "magnetic_order": "none", "vCPU_hours": 0.65, "longest_run": "Our DFT code, revPBE single point (24 atoms, 96 k-points, spin-polarised, light settings): 42 s on 16 vCPUs (Intel Xeon)"}, {"method": "RPBE's bands alone, averaged over about 0.1 eV", "program": "our DFT code", "values": {"Sommerfeld coefficient": 6.91}, "minus_measured": {"Sommerfeld coefficient": -5.79}, "magnetic_order": "none", "vCPU_hours": 0.86, "longest_run": "Our DFT code, RPBE single point (24 atoms, 96 k-points, spin-polarised, light settings): 73 s on 16 vCPUs (Intel Xeon)"}], "GGAs with dispersion forces": [{"method": "BEEF-vdW's bands alone, averaged over about 0.1 eV", "program": "VASP 6.6.1", "values": {"Sommerfeld coefficient": 7.09}, "minus_measured": {"Sommerfeld coefficient": -5.61}, "magnetic_order": "none"}, {"method": "optB86b-vdW's bands alone, averaged over about 0.1 eV", "program": "VASP 6.6.1", "values": {"Sommerfeld coefficient": 6.8}, "minus_measured": {"Sommerfeld coefficient": -5.9}, "magnetic_order": "none"}, {"method": "optB88-vdW's bands alone, averaged over about 0.1 eV", "program": "VASP 6.6.1", "values": {"Sommerfeld coefficient": 6.94}, "minus_measured": {"Sommerfeld coefficient": -5.76}, "magnetic_order": "none"}, {"method": "PBE+D3's bands alone, averaged over about 0.1 eV", "program": "our DFT code", "values": {"Sommerfeld coefficient": 6.53}, "minus_measured": {"Sommerfeld coefficient": -6.17}, "magnetic_order": "none", "vCPU_hours": 0.67, "longest_run": "Our DFT code, PBE+D3 single point (12 atoms, 245 k-points, spin-polarised, light settings): 37 s on 16 vCPUs (Intel Xeon)"}, {"method": "rev-vdW-DF2's bands alone, averaged over about 0.1 eV", "program": "VASP 6.6.1", "values": {"Sommerfeld coefficient": 6.82}, "minus_measured": {"Sommerfeld coefficient": -5.88}, "magnetic_order": "none"}, {"method": "revPBE+D3's bands alone, averaged over about 0.1 eV", "program": "our DFT code", "values": {"Sommerfeld coefficient": 6.43}, "minus_measured": {"Sommerfeld coefficient": -6.27}, "magnetic_order": "none", "vCPU_hours": 0.4, "longest_run": "Our DFT code, revPBE+D3 single point (12 atoms, 245 k-points, spin-polarised, light settings): 20 s on 4 vCPUs (AMD EPYC)"}, {"method": "rVV10's bands alone, averaged over about 0.1 eV", "program": "VASP 6.6.1", "values": {"Sommerfeld coefficient": 7.18}, "minus_measured": {"Sommerfeld coefficient": -5.52}, "magnetic_order": "none"}, {"method": "vdW-DF-cx's bands alone, averaged over about 0.1 eV", "program": "VASP 6.6.1", "values": {"Sommerfeld coefficient": 6.71}, "minus_measured": {"Sommerfeld coefficient": -5.99}, "magnetic_order": "none"}, {"method": "vdW-DF2's bands alone, averaged over about 0.1 eV", "program": "VASP 6.6.1", "values": {"Sommerfeld coefficient": 7.7}, "minus_measured": {"Sommerfeld coefficient": -5.0}, "magnetic_order": "none"}, {"method": "vdW-DF3-opt2's bands alone, averaged over about 0.1 eV", "program": "VASP 6.6.1", "values": {"Sommerfeld coefficient": 6.8}, "minus_measured": {"Sommerfeld coefficient": -5.9}, "magnetic_order": "none"}], "meta-GGAs": [{"method": "LAK's bands alone, averaged over about 0.1 eV", "program": "VASP 6.6.1", "qualified_as": {"Sommerfeld coefficient": "in its own ferromagnetic order"}, "values": {"Sommerfeld coefficient": 5.92}, "minus_measured": {"Sommerfeld coefficient": -6.78}, "magnetic_order": "ferromagnetic, undecided"}, {"method": "MS2's bands alone, averaged over about 0.1 eV", "program": "VASP 6.6.1", "values": {"Sommerfeld coefficient": 6.56}, "minus_measured": {"Sommerfeld coefficient": -6.14}, "magnetic_order": "none"}, {"method": "revTPSS's bands alone, averaged over about 0.1 eV", "program": "VASP 6.6.1", "values": {"Sommerfeld coefficient": 6.71}, "minus_measured": {"Sommerfeld coefficient": -5.99}, "magnetic_order": "none"}, {"method": "r²SCAN's bands alone, averaged over about 0.1 eV", "program": "our DFT code", "values": {"Sommerfeld coefficient": 6.21}, "minus_measured": {"Sommerfeld coefficient": -6.49}, "magnetic_order": "none", "vCPU_hours": 0.9, "longest_run": "Our DFT code, r²SCAN single point (12 atoms, 196 k-points, spin-polarised, light settings): 40 s on 4 vCPUs (AMD EPYC)"}, {"method": "r²SCAN's bands alone, averaged over about 0.1 eV", "program": "VASP 6.6.1", "values": {"Sommerfeld coefficient": 6.3}, "minus_measured": {"Sommerfeld coefficient": -6.4}, "magnetic_order": "none"}, {"method": "r²SCAN's bands alone, averaged over about 0.1 eV", "program": "ABINIT 10.8.3", "values": {"Sommerfeld coefficient": 6.31}, "minus_measured": {"Sommerfeld coefficient": -6.39}, "magnetic_order": "none"}, {"method": "r²SCAN+D3's bands alone, averaged over about 0.1 eV", "program": "our DFT code", "values": {"Sommerfeld coefficient": 6.12}, "minus_measured": {"Sommerfeld coefficient": -6.58}, "magnetic_order": "none", "vCPU_hours": 0.66, "longest_run": "Our DFT code, r²SCAN+D3 single point (24 atoms, 120 k-points, spin-polarised, light settings): 33 s on 16 vCPUs (AMD EPYC)"}, {"method": "r²SCAN+D4's bands alone, averaged over about 0.1 eV", "program": "our DFT code", "values": {"Sommerfeld coefficient": 6.16}, "minus_measured": {"Sommerfeld coefficient": -6.54}, "magnetic_order": "none", "vCPU_hours": 0.98, "longest_run": "Our DFT code, r²SCAN+D4 single point (12 atoms, 196 k-points, spin-polarised, light settings): 61 s on 16 vCPUs (Intel Xeon)"}, {"method": "r²SCAN+rVV10's bands alone, averaged over about 0.1 eV", "program": "our DFT code", "values": {"Sommerfeld coefficient": 6.15}, "minus_measured": {"Sommerfeld coefficient": -6.55}, "magnetic_order": "none", "vCPU_hours": 0.88, "longest_run": "Our DFT code, r²SCAN+rVV10 single point (24 atoms, 120 k-points, spin-polarised, light settings): 32 s on 16 vCPUs (AMD EPYC)"}, {"method": "SCAN's bands alone, averaged over about 0.1 eV", "program": "VASP 6.6.1", "values": {"Sommerfeld coefficient": 6.0}, "minus_measured": {"Sommerfeld coefficient": -6.7}, "magnetic_order": "none"}]}, "without_a_value": [{"methods": ["r²SCAN-L in VASP"], "why": "Our set-up doesn't run it."}, {"methods": ["OFR2 in VASP"], "why": "Our set-up doesn't run it."}]}